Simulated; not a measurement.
{"formula": "NbC", "space_group": "Fm-3m", "property": "Sommerfeld coefficient", "units": {"Sommerfeld coefficient": "mJ/(mol K²)"}, "notes": ["A measured coefficient includes the enhancement of the electrons' mass by phonons and by spin fluctuations.", "The measured volume is a single paper's, mostly at room temperature, and other papers' can differ from it by 1 or 2%.", "A value from a ground state's bands leaves out spin–orbit coupling.", "The starting structure is a measured one from the Crystallography Open Database, with 2 atoms in the primitive cell.", "A method without structure_from relaxed the crystal itself. Its time sums all of its runs on this crystal, with any search of magnetic orders. A method with structure_from starts from that ground state, whose runs its time leaves out, and so does one with relaxed_again_from, which then relaxes the crystal by its own method. Runs on elements and free atoms, which many crystals share, are mostly left out too. Machines differ, so like runs' times can differ severalfold. K-points are counted before symmetry."], "measured": [{"quantity": "Sommerfeld coefficient", "value": 3, "conditions": "give or take 0.4, from the normal state's heat capacity, on a pressed powder", "source": "Shang et al., arXiv:2006.02321, 2020"}], "calculated": {"the local density approximation": [{"method": "LDA's bands alone, averaged over about 0.1 eV", "program": "our DFT code", "values": {"Sommerfeld coefficient": 1.66}, "minus_measured": {"Sommerfeld coefficient": -1.34}, "volume_above_measured_percent": -2.8, "magnetic_order": "none", "vCPU_hours": 0.046, "longest_run": "Our DFT code, LDA relaxation (2 atoms, 16×16×16 k-mesh, 4 steps): 11 s on 4 vCPUs (Intel Xeon)"}], "GGAs": [{"method": "AM05's bands alone, averaged over about 0.1 eV", "program": "VASP 6.6.1", "values": {"Sommerfeld coefficient": 1.68}, "minus_measured": {"Sommerfeld coefficient": -1.32}, "volume_above_measured_percent": -1.7, "magnetic_order": "none"}, {"method": "BLYP's bands alone, averaged over about 0.1 eV", "program": "our DFT code", "values": {"Sommerfeld coefficient": 1.85}, "minus_measured": {"Sommerfeld coefficient": -1.15}, "volume_above_measured_percent": 4.7, "magnetic_order": "none", "vCPU_hours": 0.034, "longest_run": "Our DFT code, BLYP relaxation (2 atoms, 16×16×16 k-mesh, 5 steps): 13 s on 4 vCPUs (Intel Xeon)"}, {"method": "PBE's bands alone, averaged over about 0.1 eV", "program": "VASP 6.6.1", "values": {"Sommerfeld coefficient": 1.75}, "minus_measured": {"Sommerfeld coefficient": -1.25}, "volume_above_measured_percent": 1.1, "magnetic_order": "none"}, {"method": "PBE's bands alone, averaged over about 0.1 eV", "program": "our DFT code", "values": {"Sommerfeld coefficient": 1.74}, "minus_measured": {"Sommerfeld coefficient": -1.26}, "volume_above_measured_percent": 1.1, "magnetic_order": "none", "vCPU_hours": 0.041, "longest_run": "Our DFT code, PBE relaxation (2 atoms, 21×21×21 k-mesh, 4 steps): 12 s on 4 vCPUs (Intel Xeon)"}, {"method": "PBEsol's bands alone, averaged over about 0.1 eV", "program": "our DFT code", "values": {"Sommerfeld coefficient": 1.69}, "minus_measured": {"Sommerfeld coefficient": -1.31}, "volume_above_measured_percent": -1.3, "magnetic_order": "none", "vCPU_hours": 0.042, "longest_run": "Our DFT code, PBEsol relaxation (2 atoms, 21×21×21 k-mesh, 4 steps): 11 s on 4 vCPUs (Intel Xeon)"}, {"method": "PBEsol's bands alone, averaged over about 0.1 eV", "program": "VASP 6.6.1", "values": {"Sommerfeld coefficient": 1.69}, "minus_measured": {"Sommerfeld coefficient": -1.31}, "volume_above_measured_percent": -1.2, "magnetic_order": "none"}, {"method": "revPBE's bands alone, averaged over about 0.1 eV", "program": "our DFT code", "values": {"Sommerfeld coefficient": 1.76}, "minus_measured": {"Sommerfeld coefficient": -1.24}, "volume_above_measured_percent": 2.0, "magnetic_order": "none", "vCPU_hours": 0.032, "longest_run": "Our DFT code, revPBE relaxation (2 atoms, 16×16×16 k-mesh, 4 steps): 8 s on 4 vCPUs (Intel Xeon)"}, {"method": "RPBE's bands alone, averaged over about 0.1 eV", "program": "our DFT code", "values": {"Sommerfeld coefficient": 1.77}, "minus_measured": {"Sommerfeld coefficient": -1.23}, "volume_above_measured_percent": 2.4, "magnetic_order": "none", "vCPU_hours": 0.036, "longest_run": "Our DFT code, RPBE relaxation (2 atoms, 16×16×16 k-mesh, 4 steps): 11 s on 4 vCPUs (Intel Xeon)"}], "GGAs with dispersion forces": [{"method": "BEEF-vdW's bands alone, averaged over about 0.1 eV", "program": "VASP 6.6.1", "values": {"Sommerfeld coefficient": 1.77}, "minus_measured": {"Sommerfeld coefficient": -1.23}, "volume_above_measured_percent": 1.2, "magnetic_order": "none"}, {"method": "optB86b-vdW's bands alone, averaged over about 0.1 eV", "program": "VASP 6.6.1", "values": {"Sommerfeld coefficient": 1.73}, "minus_measured": {"Sommerfeld coefficient": -1.27}, "volume_above_measured_percent": 0.3, "magnetic_order": "none"}, {"method": "optB88-vdW's bands alone, averaged over about 0.1 eV", "program": "VASP 6.6.1", "values": {"Sommerfeld coefficient": 1.77}, "minus_measured": {"Sommerfeld coefficient": -1.23}, "volume_above_measured_percent": 1.5, "magnetic_order": "none"}, {"method": "PBE+D3's bands alone, averaged over about 0.1 eV", "program": "our DFT code", "values": {"Sommerfeld coefficient": 1.69}, "minus_measured": {"Sommerfeld coefficient": -1.31}, "volume_above_measured_percent": -1.3, "magnetic_order": "none", "vCPU_hours": 0.037, "longest_run": "Our DFT code, PBE+D3 relaxation (2 atoms, 16×16×16 k-mesh, 5 steps): 11 s on 4 vCPUs (Intel Xeon)"}, {"method": "rev-vdW-DF2's bands alone, averaged over about 0.1 eV", "program": "VASP 6.6.1", "values": {"Sommerfeld coefficient": 1.74}, "minus_measured": {"Sommerfeld coefficient": -1.26}, "volume_above_measured_percent": 0.3, "magnetic_order": "none"}, {"method": "revPBE+D3's bands alone, averaged over about 0.1 eV", "program": "our DFT code", "values": {"Sommerfeld coefficient": 1.67}, "minus_measured": {"Sommerfeld coefficient": -1.33}, "volume_above_measured_percent": -2.6, "magnetic_order": "none", "vCPU_hours": 0.032, "longest_run": "Our DFT code, revPBE+D3 relaxation (2 atoms, 16×16×16 k-mesh, 5 steps): 9 s on 4 vCPUs (Intel Xeon)"}, {"method": "rVV10's bands alone, averaged over about 0.1 eV", "program": "VASP 6.6.1", "values": {"Sommerfeld coefficient": 1.8}, "minus_measured": {"Sommerfeld coefficient": -1.2}, "volume_above_measured_percent": 3.3, "magnetic_order": "none"}, {"method": "vdW-DF-cx's bands alone, averaged over about 0.1 eV", "program": "VASP 6.6.1", "values": {"Sommerfeld coefficient": 1.71}, "minus_measured": {"Sommerfeld coefficient": -1.29}, "volume_above_measured_percent": -0.5, "magnetic_order": "none"}, {"method": "vdW-DF2's bands alone, averaged over about 0.1 eV", "program": "VASP 6.6.1", "values": {"Sommerfeld coefficient": 1.93}, "minus_measured": {"Sommerfeld coefficient": -1.07}, "volume_above_measured_percent": 6.9, "magnetic_order": "none"}, {"method": "vdW-DF3-opt2's bands alone, averaged over about 0.1 eV", "program": "VASP 6.6.1", "values": {"Sommerfeld coefficient": 1.73}, "minus_measured": {"Sommerfeld coefficient": -1.27}, "volume_above_measured_percent": 0.1, "magnetic_order": "none"}], "meta-GGAs": [{"method": "LAK's bands alone, averaged over about 0.1 eV", "program": "VASP 6.6.1", "values": {"Sommerfeld coefficient": 1.67}, "minus_measured": {"Sommerfeld coefficient": -1.33}, "volume_above_measured_percent": 2.8, "magnetic_order": "none"}, {"method": "MS2's bands alone, averaged over about 0.1 eV", "program": "VASP 6.6.1", "values": {"Sommerfeld coefficient": 1.67}, "minus_measured": {"Sommerfeld coefficient": -1.33}, "volume_above_measured_percent": -0.2, "magnetic_order": "none"}, {"method": "OFR2's bands alone, averaged over about 0.1 eV", "program": "VASP 6.6.1", "values": {"Sommerfeld coefficient": 1.73}, "minus_measured": {"Sommerfeld coefficient": -1.27}, "volume_above_measured_percent": 0.5, "magnetic_order": "none"}, {"method": "revTPSS's bands alone, averaged over about 0.1 eV", "program": "VASP 6.6.1", "values": {"Sommerfeld coefficient": 1.7}, "minus_measured": {"Sommerfeld coefficient": -1.3}, "volume_above_measured_percent": -0.1, "magnetic_order": "none"}, {"method": "r²SCAN's bands alone, averaged over about 0.1 eV", "program": "our DFT code", "values": {"Sommerfeld coefficient": 1.65}, "minus_measured": {"Sommerfeld coefficient": -1.35}, "volume_above_measured_percent": 0.9, "magnetic_order": "none", "vCPU_hours": 0.029, "longest_run": "Our DFT code, r²SCAN relaxation (2 atoms, 16×16×16 k-mesh, 5 steps): 12 s on 4 vCPUs (Intel Xeon Platinum 8259CL)"}, {"method": "r²SCAN's bands alone, averaged over about 0.1 eV", "program": "VASP 6.6.1", "values": {"Sommerfeld coefficient": 1.65}, "minus_measured": {"Sommerfeld coefficient": -1.35}, "volume_above_measured_percent": 0.9, "magnetic_order": "none"}, {"method": "r²SCAN's bands alone, averaged over about 0.1 eV", "program": "ABINIT 10.8.3", "values": {"Sommerfeld coefficient": 1.65}, "minus_measured": {"Sommerfeld coefficient": -1.35}, "volume_above_measured_percent": 0.8, "magnetic_order": "none"}, {"method": "r²SCAN+D3's bands alone, averaged over about 0.1 eV", "program": "our DFT code", "values": {"Sommerfeld coefficient": 1.63}, "minus_measured": {"Sommerfeld coefficient": -1.37}, "volume_above_measured_percent": -0.2, "magnetic_order": "none", "vCPU_hours": 0.067, "longest_run": "Our DFT code, r²SCAN+D3 relaxation (2 atoms, 21×21×21 k-mesh, 3 steps): 16 s on 4 vCPUs (Intel Xeon)"}, {"method": "r²SCAN+D4's bands alone, averaged over about 0.1 eV", "program": "our DFT code", "values": {"Sommerfeld coefficient": 1.64}, "minus_measured": {"Sommerfeld coefficient": -1.36}, "volume_above_measured_percent": 0.3, "magnetic_order": "none", "vCPU_hours": 0.048, "longest_run": "Our DFT code, r²SCAN+D4 relaxation (2 atoms, 16×16×16 k-mesh, 5 steps): 18 s on 4 vCPUs (Intel Xeon)"}, {"method": "r²SCAN+rVV10's bands alone, averaged over about 0.1 eV", "program": "our DFT code", "values": {"Sommerfeld coefficient": 1.64}, "minus_measured": {"Sommerfeld coefficient": -1.36}, "volume_above_measured_percent": 0.4, "magnetic_order": "none", "vCPU_hours": 0.073, "longest_run": "Our DFT code, r²SCAN+rVV10 relaxation (2 atoms, 16×16×16 k-mesh, 5 steps): 23 s on 4 vCPUs (Intel Xeon)"}, {"method": "r²SCAN-L's bands alone, averaged over about 0.1 eV", "program": "VASP 6.6.1", "values": {"Sommerfeld coefficient": 1.77}, "minus_measured": {"Sommerfeld coefficient": -1.23}, "volume_above_measured_percent": 1.1, "magnetic_order": "none"}, {"method": "SCAN's bands alone, averaged over about 0.1 eV", "program": "VASP 6.6.1", "values": {"Sommerfeld coefficient": 1.64}, "minus_measured": {"Sommerfeld coefficient": -1.36}, "volume_above_measured_percent": 0.3, "magnetic_order": "none"}]}}